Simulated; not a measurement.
{"formula": "V3Si", "space_group": "Pm-3n", "property": "Sommerfeld coefficient", "units": {"Sommerfeld coefficient": "mJ/(mol K²)"}, "notes": ["A measured coefficient includes the enhancement of the electrons' mass by phonons and by spin fluctuations.", "The measured volume is a single paper's, mostly at room temperature, and other papers' can differ from it by 1 or 2%.", "A value from a ground state's bands leaves out spin–orbit coupling.", "The starting structure is a measured one from the Crystallography Open Database, with 8 atoms in the primitive cell.", "Each ground state has the lowest of a few collinear magnetic orders, which needn't be the real crystal's.", "A method without structure_from relaxed the crystal itself. Its time sums all of its runs on this crystal, with any search of magnetic orders. A method with structure_from starts from that ground state, whose runs its time leaves out, and so does one with relaxed_again_from, which then relaxes the crystal by its own method. Runs on elements and free atoms, which many crystals share, are mostly left out too. Machines differ, so like runs' times can differ severalfold. K-points are counted before symmetry."], "measured": [{"quantity": "Sommerfeld coefficient", "value": 53, "conditions": "below a martensitic transformation at 21.2 K, by heat capacity, on a single crystal", "source": "quoted by Stewart, arXiv:1505.06393, 2015"}], "calculated": {"the local density approximation": [{"method": "LDA's bands alone, averaged over about 0.1 eV", "program": "our DFT code", "values": {"Sommerfeld coefficient": 17.2}, "minus_measured": {"Sommerfeld coefficient": -35.8}, "volume_above_measured_percent": -7.8, "magnetic_order": "none", "vCPU_hours": 0.35, "longest_run": "Our DFT code, LDA single point (16 atoms, 250 k-points, spin-polarised, light settings): 2.1 min on 4 vCPUs (Intel Xeon)"}], "GGAs": [{"method": "AM05's bands alone, averaged over about 0.1 eV", "program": "VASP 6.6.1", "values": {"Sommerfeld coefficient": 17.3}, "minus_measured": {"Sommerfeld coefficient": -35.7}, "volume_above_measured_percent": -5.4, "magnetic_order": "none"}, {"method": "BLYP's bands alone, averaged over about 0.1 eV", "program": "our DFT code", "values": {"Sommerfeld coefficient": 19.4}, "minus_measured": {"Sommerfeld coefficient": -33.6}, "volume_above_measured_percent": 1.4, "magnetic_order": "none", "vCPU_hours": 0.4, "longest_run": "Our DFT code, BLYP single point (16 atoms, 250 k-points, spin-polarised, light settings): 86 s on 4 vCPUs (AMD EPYC)"}, {"method": "PBE's bands alone, averaged over about 0.1 eV", "program": "VASP 6.6.1", "values": {"Sommerfeld coefficient": 18.1}, "minus_measured": {"Sommerfeld coefficient": -34.9}, "volume_above_measured_percent": -2.0, "magnetic_order": "none"}, {"method": "PBE's bands alone, averaged over about 0.1 eV", "program": "our DFT code", "values": {"Sommerfeld coefficient": 18.0}, "minus_measured": {"Sommerfeld coefficient": -35.0}, "volume_above_measured_percent": -2.0, "magnetic_order": "none", "vCPU_hours": 0.34, "longest_run": "Our DFT code, PBE single point (16 atoms, 250 k-points, spin-polarised, light settings): 96 s on 4 vCPUs (AMD EPYC)"}, {"method": "PBEsol's bands alone, averaged over about 0.1 eV", "program": "our DFT code", "values": {"Sommerfeld coefficient": 17.4}, "minus_measured": {"Sommerfeld coefficient": -35.6}, "volume_above_measured_percent": -5.2, "magnetic_order": "none", "vCPU_hours": 0.46, "longest_run": "Our DFT code, PBEsol single point (16 atoms, 250 k-points, spin-polarised, light settings): 2.2 min on 4 vCPUs (Intel Xeon)"}, {"method": "PBEsol's bands alone, averaged over about 0.1 eV", "program": "VASP 6.6.1", "values": {"Sommerfeld coefficient": 17.5}, "minus_measured": {"Sommerfeld coefficient": -35.5}, "volume_above_measured_percent": -5.1, "magnetic_order": "none"}, {"method": "revPBE's bands alone, averaged over about 0.1 eV", "program": "our DFT code", "values": {"Sommerfeld coefficient": 18.1}, "minus_measured": {"Sommerfeld coefficient": -34.9}, "volume_above_measured_percent": -0.5, "magnetic_order": "none", "vCPU_hours": 0.43, "longest_run": "Our DFT code, revPBE single point (16 atoms, 250 k-points, spin-polarised, light settings): 1.8 min on 4 vCPUs (AMD EPYC)"}, {"method": "RPBE's bands alone, averaged over about 0.1 eV", "program": "our DFT code", "values": {"Sommerfeld coefficient": 18.1}, "minus_measured": {"Sommerfeld coefficient": -34.9}, "volume_above_measured_percent": 0.1, "magnetic_order": "none", "vCPU_hours": 0.36, "longest_run": "Our DFT code, RPBE single point (16 atoms, 250 k-points, spin-polarised, light settings): 92 s on 4 vCPUs (AMD EPYC)"}], "GGAs with dispersion forces": [{"method": "BEEF-vdW's bands alone, averaged over about 0.1 eV", "program": "VASP 6.6.1", "values": {"Sommerfeld coefficient": 18.3}, "minus_measured": {"Sommerfeld coefficient": -34.7}, "volume_above_measured_percent": -2.0, "magnetic_order": "none"}, {"method": "optB86b-vdW's bands alone, averaged over about 0.1 eV", "program": "VASP 6.6.1", "values": {"Sommerfeld coefficient": 18.2}, "minus_measured": {"Sommerfeld coefficient": -34.8}, "volume_above_measured_percent": -3.6, "magnetic_order": "none"}, {"method": "optB88-vdW's bands alone, averaged over about 0.1 eV", "program": "VASP 6.6.1", "values": {"Sommerfeld coefficient": 18.7}, "minus_measured": {"Sommerfeld coefficient": -34.3}, "volume_above_measured_percent": -2.4, "magnetic_order": "none"}, {"method": "PBE+D3's bands alone, averaged over about 0.1 eV", "program": "our DFT code", "values": {"Sommerfeld coefficient": 17.3}, "minus_measured": {"Sommerfeld coefficient": -35.7}, "volume_above_measured_percent": -6.1, "magnetic_order": "none", "vCPU_hours": 0.37, "longest_run": "Our DFT code, PBE+D3 single point (16 atoms, 250 k-points, spin-polarised, light settings): 2.2 min on 4 vCPUs (Intel Xeon)"}, {"method": "rev-vdW-DF2's bands alone, averaged over about 0.1 eV", "program": "VASP 6.6.1", "values": {"Sommerfeld coefficient": 18.2}, "minus_measured": {"Sommerfeld coefficient": -34.8}, "volume_above_measured_percent": -3.5, "magnetic_order": "none"}, {"method": "revPBE+D3's bands alone, averaged over about 0.1 eV", "program": "our DFT code", "values": {"Sommerfeld coefficient": 16.8}, "minus_measured": {"Sommerfeld coefficient": -36.2}, "volume_above_measured_percent": -8.3, "magnetic_order": "none", "vCPU_hours": 0.4, "longest_run": "Our DFT code, revPBE+D3 single point (16 atoms, 250 k-points, spin-polarised, light settings): 2.0 min on 4 vCPUs (Intel Xeon)"}, {"method": "rVV10's bands alone, averaged over about 0.1 eV", "program": "VASP 6.6.1", "values": {"Sommerfeld coefficient": 18.1}, "minus_measured": {"Sommerfeld coefficient": -34.9}, "volume_above_measured_percent": -1.2, "magnetic_order": "none"}, {"method": "vdW-DF-cx's bands alone, averaged over about 0.1 eV", "program": "VASP 6.6.1", "values": {"Sommerfeld coefficient": 17.9}, "minus_measured": {"Sommerfeld coefficient": -35.1}, "volume_above_measured_percent": -4.6, "magnetic_order": "none"}, {"method": "vdW-DF2's bands alone, averaged over about 0.1 eV", "program": "VASP 6.6.1", "values": {"Sommerfeld coefficient": 19.3}, "minus_measured": {"Sommerfeld coefficient": -33.7}, "volume_above_measured_percent": 2.5, "magnetic_order": "none"}, {"method": "vdW-DF3-opt2's bands alone, averaged over about 0.1 eV", "program": "VASP 6.6.1", "values": {"Sommerfeld coefficient": 18.2}, "minus_measured": {"Sommerfeld coefficient": -34.8}, "volume_above_measured_percent": -3.8, "magnetic_order": "none"}], "meta-GGAs": [{"method": "LAK's bands alone, averaged over about 0.1 eV", "program": "VASP 6.6.1", "qualified_as": {"Sommerfeld coefficient": "in its own antiferromagnetic order"}, "values": {"Sommerfeld coefficient": 12.1}, "minus_measured": {"Sommerfeld coefficient": -40.9}, "volume_above_measured_percent": 0.3, "magnetic_order": "antiferromagnetic"}, {"method": "MS2's bands alone, averaged over about 0.1 eV", "program": "VASP 6.6.1", "qualified_as": {"Sommerfeld coefficient": "in its own ferromagnetic order"}, "values": {"Sommerfeld coefficient": 12.4}, "minus_measured": {"Sommerfeld coefficient": -40.6}, "volume_above_measured_percent": -3.7, "magnetic_order": "ferromagnetic, undecided"}, {"method": "revTPSS's bands alone, averaged over about 0.1 eV", "program": "VASP 6.6.1", "qualified_as": {"Sommerfeld coefficient": "in its own ferromagnetic order"}, "values": {"Sommerfeld coefficient": 17.2}, "minus_measured": {"Sommerfeld coefficient": -35.8}, "volume_above_measured_percent": -4.4, "magnetic_order": "ferromagnetic, undecided"}, {"method": "r²SCAN's bands alone, averaged over about 0.1 eV", "program": "our DFT code", "qualified_as": {"Sommerfeld coefficient": "in its own ferromagnetic order"}, "values": {"Sommerfeld coefficient": 11.4}, "minus_measured": {"Sommerfeld coefficient": -41.6}, "volume_above_measured_percent": -3.4, "magnetic_order": "ferromagnetic, undecided", "vCPU_hours": 1.0, "longest_run": "Our DFT code, r²SCAN single point (8 atoms, 500 k-points, spin-polarised, light settings): 1.9 min on 4 vCPUs (AMD EPYC)"}, {"method": "r²SCAN's bands alone, averaged over about 0.1 eV", "program": "VASP 6.6.1", "qualified_as": {"Sommerfeld coefficient": "in its own ferromagnetic order"}, "values": {"Sommerfeld coefficient": 11.5}, "minus_measured": {"Sommerfeld coefficient": -41.5}, "volume_above_measured_percent": -3.4, "magnetic_order": "ferromagnetic, undecided"}, {"method": "r²SCAN's bands alone, averaged over about 0.1 eV", "program": "ABINIT 10.8.3", "qualified_as": {"Sommerfeld coefficient": "in its own ferromagnetic order"}, "values": {"Sommerfeld coefficient": 11.5}, "minus_measured": {"Sommerfeld coefficient": -41.5}, "volume_above_measured_percent": -2.9, "magnetic_order": "ferromagnetic, undecided"}, {"method": "r²SCAN+D3's bands alone, averaged over about 0.1 eV", "program": "our DFT code", "qualified_as": {"Sommerfeld coefficient": "in its own ferromagnetic order"}, "values": {"Sommerfeld coefficient": 11.3}, "minus_measured": {"Sommerfeld coefficient": -41.7}, "volume_above_measured_percent": -5.2, "magnetic_order": "ferromagnetic, undecided", "vCPU_hours": 1.5, "longest_run": "Our DFT code, r²SCAN+D3 single point (8 atoms, 500 k-points, spin-polarised, light settings): 4.7 min on 4 vCPUs (Intel Xeon)"}, {"method": "r²SCAN+D4's bands alone, averaged over about 0.1 eV", "program": "our DFT code", "qualified_as": {"Sommerfeld coefficient": "in its own ferromagnetic order"}, "values": {"Sommerfeld coefficient": 11.4}, "minus_measured": {"Sommerfeld coefficient": -41.6}, "volume_above_measured_percent": -4.1, "magnetic_order": "ferromagnetic, undecided", "vCPU_hours": 1.3, "longest_run": "Our DFT code, r²SCAN+D4 single point (8 atoms, 500 k-points, spin-polarised, light settings): 2.2 min on 4 vCPUs (AMD EPYC)"}, {"method": "r²SCAN+rVV10's bands alone, averaged over about 0.1 eV", "program": "our DFT code", "qualified_as": {"Sommerfeld coefficient": "in its own ferromagnetic order"}, "values": {"Sommerfeld coefficient": 11.4}, "minus_measured": {"Sommerfeld coefficient": -41.6}, "volume_above_measured_percent": -4.0, "magnetic_order": "ferromagnetic, undecided", "vCPU_hours": 1.6, "longest_run": "Our DFT code, r²SCAN+rVV10 single point (16 atoms, 250 k-points, spin-polarised, light settings): 2.2 min on 16 vCPUs (Intel Xeon)"}, {"method": "SCAN's bands alone, averaged over about 0.1 eV", "program": "VASP 6.6.1", "qualified_as": {"Sommerfeld coefficient": "in its own ferromagnetic order"}, "values": {"Sommerfeld coefficient": 10.8}, "minus_measured": {"Sommerfeld coefficient": -42.2}, "volume_above_measured_percent": -3.8, "magnetic_order": "ferromagnetic"}]}, "without_a_value": [{"methods": ["PBE+U in our DFT code"], "why": "Our set-up doesn't run it: PBE+U's Hubbard U and elements' energies were fitted to oxides, and don't hold in an alloy."}, {"methods": ["OFR2 in VASP"], "why": "It gave no result. The electrons settled in another state when the bands were calculated."}]}